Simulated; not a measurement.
{"formula": "Ce6Si4S17", "space_group": "P-1", "property": "cell", "units": {"volume": "Å³ per atom", "a": "Å", "b": "Å", "c": "Å", "α": "degrees", "β": "degrees", "γ": "degrees"}, "notes": ["The measured volume is a single paper's, mostly at room temperature, and other papers' can differ from it by 1 or 2%.", "A calculated cell leaves out zero-point and thermal expansion, unless its method names them.", "The starting structure is a measured one from the Crystallography Open Database, with 54 atoms in the primitive cell.", "Each ground state has the lowest of a few collinear magnetic orders, which needn't be the real crystal's.", "The measured cell has been carried to the calculated one's setting, which needn't be its paper's.", "A method without structure_from relaxed the crystal itself. Its time sums all of its runs on this crystal, with any search of magnetic orders. A method with structure_from starts from that ground state, whose runs its time leaves out, and so does one with relaxed_again_from, which then relaxes the crystal by its own method. Runs on elements and free atoms, which many crystals share, are mostly left out too. Machines differ, so like runs' times can differ severalfold. K-points are counted before symmetry."], "measured": [{"quantity": "volume", "value": 23.41, "conditions": "at an unlisted temperature", "source": "Gauthier et al., Chemistry of Materials 15, 828, 2003; COD 4002576"}, {"quantity": "a", "value": 8.958, "conditions": "at an unlisted temperature", "source": "Gauthier et al., Chemistry of Materials 15, 828, 2003; COD 4002576"}, {"quantity": "b", "value": 10.002, "conditions": "at an unlisted temperature", "source": "Gauthier et al., Chemistry of Materials 15, 828, 2003; COD 4002576"}, {"quantity": "c", "value": 14.265, "conditions": "at an unlisted temperature", "source": "Gauthier et al., Chemistry of Materials 15, 828, 2003; COD 4002576"}, {"quantity": "α", "value": 82.19, "conditions": "at an unlisted temperature", "source": "Gauthier et al., Chemistry of Materials 15, 828, 2003; COD 4002576"}, {"quantity": "β", "value": 86.89, "conditions": "at an unlisted temperature", "source": "Gauthier et al., Chemistry of Materials 15, 828, 2003; COD 4002576"}, {"quantity": "γ", "value": 89.51, "conditions": "at an unlisted temperature", "source": "Gauthier et al., Chemistry of Materials 15, 828, 2003; COD 4002576"}], "calculated": {"the local density approximation": [{"method": "LDA", "program": "our DFT code", "notes": ["The ground state's runs didn't search the filling of the open d or f shell, so a state of lower energy, perhaps with a gap, may have been missed."], "values": {"volume": 21.68, "a": 8.694, "b": 9.745, "c": 13.976, "α": 81.91, "β": 86.91, "γ": 89.65}, "minus_measured": {"volume": -1.73, "a": -0.264, "b": -0.257, "c": -0.289, "α": -0.28, "β": 0.02, "γ": 0.14}, "volume_above_measured_percent": -7.4, "magnetic_order": "ferromagnetic", "vCPU_hours": 1823, "longest_run": "Our DFT code, LDA single point (108 atoms, 16 k-points, spin-polarised, light settings): 3.6 h on 32 vCPUs (AMD EPYC)"}], "GGAs": [{"method": "BLYP", "program": "our DFT code", "values": {"volume": 25.75, "a": 9.316, "b": 10.235, "c": 14.735, "α": 82.3, "β": 87.32, "γ": 88.49}, "minus_measured": {"volume": 2.34, "a": 0.358, "b": 0.233, "c": 0.47, "α": 0.11, "β": 0.43, "γ": -1.02}, "volume_above_measured_percent": 10.0, "magnetic_order": "ferrimagnetic, undecided", "vCPU_hours": 2880, "longest_run": "Our DFT code, BLYP single point (108 atoms, 9 k-points, spin-polarised, light settings): 7.5 h on 32 vCPUs (AMD EPYC)"}, {"method": "PBE", "program": "our DFT code", "values": {"volume": 24.0, "a": 8.994, "b": 10.092, "c": 14.437, "α": 82.21, "β": 86.43, "γ": 89.31}, "minus_measured": {"volume": 0.59, "a": 0.036, "b": 0.09, "c": 0.172, "α": 0.02, "β": -0.46, "γ": -0.2}, "volume_above_measured_percent": 2.5, "magnetic_order": "ferromagnetic, undecided", "vCPU_hours": 2301, "longest_run": "Our DFT code, PBE single point, with its SCF unconverged (108 atoms, 24 k-points, spin-polarised): 5.4 h on 32 vCPUs (Intel Xeon)"}, {"method": "PBEsol", "program": "our DFT code", "notes": ["The ground state's runs didn't search the filling of the open d or f shell, so a state of lower energy, perhaps with a gap, may have been missed."], "values": {"volume": 22.61, "a": 8.812, "b": 9.901, "c": 14.152, "α": 81.99, "β": 86.83, "γ": 89.57}, "minus_measured": {"volume": -0.8, "a": -0.146, "b": -0.101, "c": -0.113, "α": -0.2, "β": -0.06, "γ": 0.06}, "volume_above_measured_percent": -3.5, "magnetic_order": "ferromagnetic, undecided", "vCPU_hours": 3198, "longest_run": "Our DFT code, PBEsol single point, with its SCF unconverged (108 atoms, 48 k-points, spin-polarised): 4.2 h on 32 vCPUs (AMD EPYC)"}, {"method": "revPBE", "program": "our DFT code", "values": {"volume": 24.82, "a": 9.118, "b": 10.195, "c": 14.587, "α": 82.18, "β": 86.35, "γ": 89.06}, "minus_measured": {"volume": 1.41, "a": 0.16, "b": 0.193, "c": 0.322, "α": -0.01, "β": -0.54, "γ": -0.45}, "volume_above_measured_percent": 6.0, "magnetic_order": "ferrimagnetic, undecided", "vCPU_hours": 996, "longest_run": "Our DFT code, revPBE single point (108 atoms, 6 k-points, spin-polarised, light settings): 3.7 h on 32 vCPUs (Intel Xeon)"}, {"method": "RPBE", "program": "our DFT code", "values": {"volume": 25.14, "a": 9.161, "b": 10.233, "c": 14.645, "α": 82.21, "β": 86.28, "γ": 88.96}, "minus_measured": {"volume": 1.73, "a": 0.203, "b": 0.231, "c": 0.38, "α": 0.02, "β": -0.61, "γ": -0.55}, "volume_above_measured_percent": 7.3, "magnetic_order": "ferrimagnetic, undecided", "vCPU_hours": 1352, "longest_run": "Our DFT code, RPBE single point (108 atoms, 6 k-points, spin-polarised, light settings): 5.3 h on 32 vCPUs (AMD EPYC)"}], "GGAs with dispersion forces": [{"method": "PBE+D3", "program": "our DFT code", "values": {"volume": 22.78, "a": 8.861, "b": 9.904, "c": 14.173, "α": 82.05, "β": 87.05, "γ": 89.63}, "minus_measured": {"volume": -0.63, "a": -0.097, "b": -0.098, "c": -0.092, "α": -0.14, "β": 0.16, "γ": 0.12}, "volume_above_measured_percent": -2.7, "magnetic_order": "ferrimagnetic, undecided", "vCPU_hours": 2691, "longest_run": "Our DFT code, PBE+D3 single point (108 atoms, 9 k-points, spin-polarised, light settings): 8.0 h on 32 vCPUs (Intel Xeon)"}, {"method": "revPBE+D3", "program": "our DFT code", "values": {"volume": 22.39, "a": 8.81, "b": 9.855, "c": 14.077, "α": 82.01, "β": 87.13, "γ": 89.79}, "minus_measured": {"volume": -1.02, "a": -0.148, "b": -0.147, "c": -0.188, "α": -0.18, "β": 0.24, "γ": 0.28}, "volume_above_measured_percent": -4.4, "magnetic_order": "ferrimagnetic, undecided", "vCPU_hours": 2404, "longest_run": "Our DFT code, revPBE+D3 single point (108 atoms, 9 k-points, spin-polarised, light settings): 4.8 h on 32 vCPUs (AMD EPYC)"}], "meta-GGAs": [{"method": "r²SCAN", "program": "our DFT code", "values": {"volume": 23.84, "a": 9.004, "b": 10.058, "c": 14.372, "α": 82.14, "β": 86.82, "γ": 89.3}, "minus_measured": {"volume": 0.43, "a": 0.046, "b": 0.056, "c": 0.107, "α": -0.05, "β": -0.07, "γ": -0.21}, "volume_above_measured_percent": 1.8, "magnetic_order": "ferrimagnetic, undecided", "vCPU_hours": 2317, "longest_run": "Our DFT code, r²SCAN single point (108 atoms, 18 k-points, spin-polarised): 5.4 h on 32 vCPUs (AMD EPYC)"}, {"method": "r²SCAN+D3", "program": "our DFT code", "values": {"volume": 23.33, "a": 8.94, "b": 9.982, "c": 14.27, "α": 82.12, "β": 86.91, "γ": 89.46}, "minus_measured": {"volume": -0.08, "a": -0.018, "b": -0.02, "c": 0.005, "α": -0.07, "β": 0.02, "γ": -0.05}, "volume_above_measured_percent": -0.4, "magnetic_order": "ferrimagnetic, undecided", "vCPU_hours": 2383, "longest_run": "Our DFT code, r²SCAN+D3 single point (108 atoms, 9 k-points, spin-polarised, light settings): 6.9 h on 32 vCPUs (Intel Xeon)"}, {"method": "r²SCAN+D4", "program": "our DFT code", "values": {"volume": 23.48, "a": 8.96, "b": 9.995, "c": 14.311, "α": 82.17, "β": 86.99, "γ": 89.4}, "minus_measured": {"volume": 0.07, "a": 0.002, "b": -0.007, "c": 0.046, "α": -0.02, "β": 0.1, "γ": -0.11}, "volume_above_measured_percent": 0.3, "magnetic_order": "ferrimagnetic, undecided", "vCPU_hours": 1998, "longest_run": "Our DFT code, r²SCAN+D4 single point (54 atoms, 50 k-points, spin-polarised): 8.3 h on 32 vCPUs (Intel Xeon)"}, {"method": "r²SCAN+rVV10", "program": "our DFT code", "values": {"volume": 23.39, "a": 8.947, "b": 9.994, "c": 14.279, "α": 82.12, "β": 86.93, "γ": 89.47}, "minus_measured": {"volume": -0.02, "a": -0.011, "b": -0.008, "c": 0.014, "α": -0.07, "β": 0.04, "γ": -0.04}, "volume_above_measured_percent": -0.1, "magnetic_order": "ferrimagnetic, undecided", "vCPU_hours": 3486, "longest_run": "Our DFT code, r²SCAN+rVV10 single point (108 atoms, 9 k-points, spin-polarised, light settings): 8.0 h on 32 vCPUs (AMD EPYC)"}]}, "without_a_value": [{"methods": ["HSE06 in our DFT code", "HSEsol in our DFT code", "PBE0 in our DFT code", "B3LYP in our DFT code", "r²SCANh in our DFT code", "r²SCAN0 in our DFT code", "BEEF-vdW in VASP", "vdW-DF2 in VASP", "rev-vdW-DF2 in VASP", "optB86b-vdW in VASP", "optB88-vdW in VASP", "vdW-DF-cx in VASP", "vdW-DF3-opt2 in VASP", "rVV10 in VASP", "PBEsol in VASP", "PBE in VASP", "revTPSS in VASP", "MS2 in VASP", "OFR2 in VASP"], "why": "It gave no result. The electrons did not reach self-consistency."}, {"methods": ["HSE06+D3 in our DFT code", "AM05 in VASP", "LAK in VASP", "r²SCAN in VASP", "SCAN in VASP", "r²SCAN-L in VASP"], "why": "It gave no result. It was stopped before it finished."}, {"methods": ["r²SCAN in ABINIT"], "why": "Our set-up doesn't run it."}]}